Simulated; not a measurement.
{"formula": "LiCl", "space_group": "Fm-3m", "property": "sound and Debye temperature", "units": {"longitudinal speed of sound": "km/s", "transverse speed of sound": "km/s", "Debye temperature": "K"}, "notes": ["The starting structure is a measured one from the Crystallography Open Database, with 2 atoms in the primitive cell.", "A method without structure_from relaxed the crystal itself. Its time sums all of its runs on this crystal, with any search of magnetic orders. A method with structure_from starts from that ground state, whose runs its time leaves out, and so does one with relaxed_again_from, which then relaxes the crystal by its own method. Runs on elements and free atoms, which many crystals share, are mostly left out too. Machines differ, so like runs' times can differ severalfold. K-points are counted before symmetry."], "measured": [{"quantity": "longitudinal speed of sound", "value": 5.26, "conditions": "at 298 K", "source": "quoted by Belomestnykh, 2004"}, {"quantity": "transverse speed of sound", "value": 3.06, "conditions": "at 298 K", "source": "quoted by Belomestnykh, 2004"}, {"quantity": "Debye temperature", "value": 429, "conditions": "from elastic constants at 4.2 K", "source": "Lewis et al., Physical Review, 1967"}], "calculated": {"the local density approximation": [{"method": "LDA, from the elastic constants", "program": "our DFT code", "structure_from": "LDA", "calculation": "Christoffel's equation for sound", "values": {"longitudinal speed of sound": 5.81, "transverse speed of sound": 3.46, "Debye temperature": 459}, "minus_measured": {"longitudinal speed of sound": 0.55, "transverse speed of sound": 0.4, "Debye temperature": 30}, "vCPU_hours": 0.0067, "longest_run": "Our DFT code, LDA relaxation in a fixed cell for the elastic constants (2 atoms, 8×8×8 k-mesh, 1 step): 3 s on 4 vCPUs (Intel Xeon)"}], "GGAs": [{"method": "AM05, from the elastic constants", "program": "VASP 6.6.1", "structure_from": "AM05", "calculation": "Christoffel's equation for sound", "values": {"longitudinal speed of sound": 5.3, "transverse speed of sound": 3.17, "Debye temperature": 407}, "minus_measured": {"longitudinal speed of sound": 0.04, "transverse speed of sound": 0.11, "Debye temperature": -22}}, {"method": "BLYP, from the elastic constants", "program": "our DFT code", "structure_from": "BLYP", "calculation": "Christoffel's equation for sound", "values": {"longitudinal speed of sound": 5.08, "transverse speed of sound": 2.88, "Debye temperature": 358}, "minus_measured": {"longitudinal speed of sound": -0.18, "transverse speed of sound": -0.18, "Debye temperature": -71}, "vCPU_hours": 0.0022, "longest_run": "Our DFT code, BLYP relaxation in a fixed cell for the elastic constants (2 atoms, 8×8×8 k-mesh, 1 step): 1 s on 4 vCPUs (Intel Xeon)"}, {"method": "PBE, from the elastic constants", "program": "our DFT code", "structure_from": "PBE", "calculation": "Christoffel's equation for sound", "values": {"longitudinal speed of sound": 5.35, "transverse speed of sound": 3.14, "Debye temperature": 400}, "minus_measured": {"longitudinal speed of sound": 0.09, "transverse speed of sound": 0.08, "Debye temperature": -29}, "vCPU_hours": 0.0022, "longest_run": "Our DFT code, PBE relaxation in a fixed cell for the elastic constants (2 atoms, 8×8×8 k-mesh, 1 step): 1 s on 4 vCPUs (Intel Xeon)"}, {"method": "PBEsol, from the elastic constants", "program": "our DFT code", "structure_from": "PBEsol", "calculation": "Christoffel's equation for sound", "values": {"longitudinal speed of sound": 5.55, "transverse speed of sound": 3.31, "Debye temperature": 430}, "minus_measured": {"longitudinal speed of sound": 0.29, "transverse speed of sound": 0.25, "Debye temperature": 1}, "vCPU_hours": 0.0022, "longest_run": "Our DFT code, PBEsol relaxation in a fixed cell for the elastic constants (2 atoms, 8×8×8 k-mesh, 1 step): 1 s on 4 vCPUs (Intel Xeon)"}, {"method": "revPBE, from the elastic constants", "program": "our DFT code", "structure_from": "revPBE", "calculation": "Christoffel's equation for sound", "values": {"longitudinal speed of sound": 5.06, "transverse speed of sound": 2.95, "Debye temperature": 367}, "minus_measured": {"longitudinal speed of sound": -0.2, "transverse speed of sound": -0.11, "Debye temperature": -62}, "vCPU_hours": 0.0067, "longest_run": "Our DFT code, revPBE relaxation in a fixed cell for the elastic constants (2 atoms, 8×8×8 k-mesh, 1 step): 3 s on 4 vCPUs (Intel Xeon)"}, {"method": "RPBE, from the elastic constants", "program": "our DFT code", "structure_from": "RPBE", "calculation": "Christoffel's equation for sound", "values": {"longitudinal speed of sound": 5.05, "transverse speed of sound": 2.92, "Debye temperature": 361}, "minus_measured": {"longitudinal speed of sound": -0.21, "transverse speed of sound": -0.14, "Debye temperature": -68}, "vCPU_hours": 0.0022, "longest_run": "Our DFT code, RPBE relaxation in a fixed cell for the elastic constants (2 atoms, 8×8×8 k-mesh, 1 step): 1 s on 4 vCPUs (Intel Xeon)"}], "GGAs with dispersion forces": [{"method": "BEEF-vdW, from the elastic constants", "program": "VASP 6.6.1", "structure_from": "BEEF-vdW", "calculation": "Christoffel's equation for sound", "values": {"longitudinal speed of sound": 5.43, "transverse speed of sound": 3.22, "Debye temperature": 409}, "minus_measured": {"longitudinal speed of sound": 0.17, "transverse speed of sound": 0.16, "Debye temperature": -20}}, {"method": "optB86b-vdW, from the elastic constants", "program": "VASP 6.6.1", "structure_from": "optB86b-vdW", "calculation": "Christoffel's equation for sound", "values": {"longitudinal speed of sound": 5.61, "transverse speed of sound": 3.37, "Debye temperature": 435}, "minus_measured": {"longitudinal speed of sound": 0.35, "transverse speed of sound": 0.31, "Debye temperature": 6}}, {"method": "optB88-vdW, from the elastic constants", "program": "VASP 6.6.1", "structure_from": "optB88-vdW", "calculation": "Christoffel's equation for sound", "values": {"longitudinal speed of sound": 5.61, "transverse speed of sound": 3.34, "Debye temperature": 431}, "minus_measured": {"longitudinal speed of sound": 0.35, "transverse speed of sound": 0.28, "Debye temperature": 2}}, {"method": "PBE+D3, from the elastic constants", "program": "our DFT code", "structure_from": "PBE+D3", "calculation": "Christoffel's equation for sound", "values": {"longitudinal speed of sound": 5.72, "transverse speed of sound": 3.43, "Debye temperature": 449}, "minus_measured": {"longitudinal speed of sound": 0.46, "transverse speed of sound": 0.37, "Debye temperature": 20}, "vCPU_hours": 0.0022, "longest_run": "Our DFT code, PBE+D3 relaxation in a fixed cell for the elastic constants (2 atoms, 8×8×8 k-mesh, 1 step): 1 s on 4 vCPUs (Intel Xeon)"}, {"method": "rev-vdW-DF2, from the elastic constants", "program": "VASP 6.6.1", "structure_from": "rev-vdW-DF2", "calculation": "Christoffel's equation for sound", "values": {"longitudinal speed of sound": 5.57, "transverse speed of sound": 3.33, "Debye temperature": 430}, "minus_measured": {"longitudinal speed of sound": 0.31, "transverse speed of sound": 0.27, "Debye temperature": 1}}, {"method": "revPBE+D3, from the elastic constants", "program": "our DFT code", "structure_from": "revPBE+D3", "calculation": "Christoffel's equation for sound", "values": {"longitudinal speed of sound": 5.83, "transverse speed of sound": 3.57, "Debye temperature": 468}, "minus_measured": {"longitudinal speed of sound": 0.57, "transverse speed of sound": 0.51, "Debye temperature": 39}, "vCPU_hours": 0.0044, "longest_run": "Our DFT code, revPBE+D3 relaxation in a fixed cell for the elastic constants (2 atoms, 8×8×8 k-mesh, 1 step): 3 s on 4 vCPUs (Intel Xeon)"}, {"method": "rVV10, from the elastic constants", "program": "VASP 6.6.1", "structure_from": "rVV10", "calculation": "Christoffel's equation for sound", "values": {"longitudinal speed of sound": 5.62, "transverse speed of sound": 3.29, "Debye temperature": 424}, "minus_measured": {"longitudinal speed of sound": 0.36, "transverse speed of sound": 0.23, "Debye temperature": -5}}, {"method": "vdW-DF-cx, from the elastic constants", "program": "VASP 6.6.1", "structure_from": "vdW-DF-cx", "calculation": "Christoffel's equation for sound", "values": {"longitudinal speed of sound": 5.62, "transverse speed of sound": 3.39, "Debye temperature": 437}, "minus_measured": {"longitudinal speed of sound": 0.36, "transverse speed of sound": 0.33, "Debye temperature": 8}}, {"method": "vdW-DF2, from the elastic constants", "program": "VASP 6.6.1", "structure_from": "vdW-DF2", "calculation": "Christoffel's equation for sound", "values": {"longitudinal speed of sound": 5.42, "transverse speed of sound": 3.13, "Debye temperature": 394}, "minus_measured": {"longitudinal speed of sound": 0.16, "transverse speed of sound": 0.07, "Debye temperature": -35}}, {"method": "vdW-DF3-opt2, from the elastic constants", "program": "VASP 6.6.1", "structure_from": "vdW-DF3-opt2", "calculation": "Christoffel's equation for sound", "values": {"longitudinal speed of sound": 5.64, "transverse speed of sound": 3.38, "Debye temperature": 438}, "minus_measured": {"longitudinal speed of sound": 0.38, "transverse speed of sound": 0.32, "Debye temperature": 9}}], "meta-GGAs": [{"method": "LAK, from the elastic constants", "program": "VASP 6.6.1", "relaxed_again_from": "LAK", "calculation": "Christoffel's equation for sound", "values": {"longitudinal speed of sound": 5.63, "transverse speed of sound": 3.3, "Debye temperature": 422}, "minus_measured": {"longitudinal speed of sound": 0.37, "transverse speed of sound": 0.24, "Debye temperature": -7}, "notes_on_the_results": {"notes": ["VASP left the PAW compensation charge out of the functional (LNOAUGXC), except in each run's rough start in PBEsol."]}}, {"method": "MS2, from the elastic constants", "program": "VASP 6.6.1", "structure_from": "MS2", "calculation": "Christoffel's equation for sound", "values": {"longitudinal speed of sound": 5.71, "transverse speed of sound": 3.37, "Debye temperature": 436}, "minus_measured": {"longitudinal speed of sound": 0.45, "transverse speed of sound": 0.31, "Debye temperature": 7}}, {"method": "r²SCAN+D3, from the elastic constants", "program": "our DFT code", "structure_from": "r²SCAN+D3", "calculation": "Christoffel's equation for sound", "values": {"longitudinal speed of sound": 5.79, "transverse speed of sound": 3.49, "Debye temperature": 454}, "minus_measured": {"longitudinal speed of sound": 0.53, "transverse speed of sound": 0.43, "Debye temperature": 25}, "vCPU_hours": 0.01, "longest_run": "Our DFT code, r²SCAN+D3 relaxation in a fixed cell for the elastic constants (2 atoms, 8×8×8 k-mesh, 1 step): 7 s on 4 vCPUs (Intel Xeon)"}, {"method": "r²SCAN+D4, from the elastic constants", "program": "our DFT code", "structure_from": "r²SCAN+D4", "calculation": "Christoffel's equation for sound", "values": {"longitudinal speed of sound": 5.69, "transverse speed of sound": 3.42, "Debye temperature": 441}, "minus_measured": {"longitudinal speed of sound": 0.43, "transverse speed of sound": 0.36, "Debye temperature": 12}, "vCPU_hours": 0.014, "longest_run": "Our DFT code, r²SCAN+D4 relaxation in a fixed cell for the elastic constants (2 atoms, 8×8×8 k-mesh, 1 step): 5 s on 4 vCPUs (Intel Xeon)"}, {"method": "r²SCAN+rVV10, from the elastic constants", "program": "our DFT code", "structure_from": "r²SCAN+rVV10", "calculation": "Christoffel's equation for sound", "values": {"longitudinal speed of sound": 5.76, "transverse speed of sound": 3.46, "Debye temperature": 448}, "minus_measured": {"longitudinal speed of sound": 0.5, "transverse speed of sound": 0.4, "Debye temperature": 19}, "vCPU_hours": 0.013, "longest_run": "Our DFT code, r²SCAN+rVV10 relaxation in a fixed cell for the elastic constants (2 atoms, 8×8×8 k-mesh, 1 step): 10 s on 4 vCPUs (Intel Xeon)"}, {"method": "r²SCAN, from the elastic constants", "program": "our DFT code", "structure_from": "r²SCAN", "calculation": "Christoffel's equation for sound", "values": {"longitudinal speed of sound": 5.63, "transverse speed of sound": 3.37, "Debye temperature": 433}, "minus_measured": {"longitudinal speed of sound": 0.37, "transverse speed of sound": 0.31, "Debye temperature": 4}, "vCPU_hours": 0.0078, "longest_run": "Our DFT code, r²SCAN relaxation in a fixed cell for the elastic constants (2 atoms, 8×8×8 k-mesh, 1 step): 5 s on 4 vCPUs (Intel Xeon)"}, {"method": "r²SCAN, from the elastic constants", "program": "VASP 6.6.1", "structure_from": "r²SCAN", "calculation": "Christoffel's equation for sound", "values": {"longitudinal speed of sound": 5.7, "transverse speed of sound": 3.39, "Debye temperature": 436}, "minus_measured": {"longitudinal speed of sound": 0.44, "transverse speed of sound": 0.33, "Debye temperature": 7}}, {"method": "SCAN, from the elastic constants", "program": "VASP 6.6.1", "relaxed_again_from": "SCAN", "calculation": "Christoffel's equation for sound", "values": {"longitudinal speed of sound": 5.65, "transverse speed of sound": 3.38, "Debye temperature": 436}, "minus_measured": {"longitudinal speed of sound": 0.39, "transverse speed of sound": 0.32, "Debye temperature": 7}, "notes_on_the_results": {"notes": ["VASP left the PAW compensation charge out of the functional (LNOAUGXC), except in each run's rough start in PBEsol."]}}], "hybrid functionals": [{"method": "B3LYP, from the polycrystal's moduli", "program": "our DFT code", "structure_from": "B3LYP", "calculation": "small strains in a hybrid", "notes": ["Our DFT code strained the relaxed crystal in B3LYP. Its stresses are corrected for a coarse k-mesh by runs of r²SCAN."], "values": {"Debye temperature": 388}, "minus_measured": {"Debye temperature": -41}, "vCPU_hours": 0.06, "longest_run": "Our DFT code, B3LYP relaxation in a fixed cell for the elastic constants (2 atoms, 5×5×5 k-mesh, 1 step): 5 s on 16 vCPUs (AMD EPYC)"}, {"method": "HSE06+D3, from the polycrystal's moduli", "program": "our DFT code", "structure_from": "HSE06+D3", "calculation": "small strains in HSE06", "notes": ["Our DFT code strained the relaxed crystal in HSE06+D3. Its stresses are corrected for a coarse k-mesh by runs of r²SCAN+rVV10."], "values": {"Debye temperature": 466}, "minus_measured": {"Debye temperature": 37}, "vCPU_hours": 0.19, "longest_run": "Our DFT code, HSE06+D3 relaxation in a fixed cell for the elastic constants (2 atoms, 5×5×5 k-mesh, 1 step): 25 s on 16 vCPUs (Intel Xeon)"}, {"method": "HSE06, from the polycrystal's moduli", "program": "our DFT code", "structure_from": "HSE06", "calculation": "small strains in HSE06", "notes": ["Our DFT code strained the relaxed crystal in HSE06. Its stresses are corrected for a coarse k-mesh by runs of r²SCAN."], "values": {"Debye temperature": 418}, "minus_measured": {"Debye temperature": -11}, "vCPU_hours": 0.051, "longest_run": "Our DFT code, r²SCAN relaxation in a fixed cell for the elastic constants (2 atoms, 8×8×8 k-mesh, 1 step): 5 s on 4 vCPUs (Intel Xeon)"}, {"method": "HSEsol, from the polycrystal's moduli", "program": "our DFT code", "structure_from": "HSEsol", "calculation": "small strains in a hybrid", "notes": ["Our DFT code strained the relaxed crystal in HSEsol. Its stresses are corrected for a coarse k-mesh by runs of r²SCAN."], "values": {"Debye temperature": 439}, "minus_measured": {"Debye temperature": 10}, "vCPU_hours": 0.054, "longest_run": "Our DFT code, HSEsol relaxation in a fixed cell for the elastic constants (2 atoms, 5×5×5 k-mesh, 1 step): 5 s on 16 vCPUs (AMD EPYC)"}, {"method": "PBE0, from the polycrystal's moduli", "program": "our DFT code", "structure_from": "PBE0", "calculation": "small strains in a hybrid", "notes": ["Our DFT code strained the relaxed crystal in PBE0. Its stresses are corrected for a coarse k-mesh by runs of r²SCAN."], "values": {"Debye temperature": 419}, "minus_measured": {"Debye temperature": -10}, "vCPU_hours": 0.069, "longest_run": "Our DFT code, r²SCAN relaxation in a fixed cell for the elastic constants (2 atoms, 8×8×8 k-mesh, 1 step): 5 s on 4 vCPUs (Intel Xeon)"}, {"method": "r²SCAN0, from the polycrystal's moduli", "program": "our DFT code", "structure_from": "r²SCAN0", "calculation": "small strains in a hybrid", "notes": ["Our DFT code strained the relaxed crystal in r²SCAN0. Its stresses are corrected for a coarse k-mesh by runs of r²SCAN."], "values": {"Debye temperature": 440}, "minus_measured": {"Debye temperature": 11}, "vCPU_hours": 0.087, "longest_run": "Our DFT code, r²SCAN0 relaxation in a fixed cell for the elastic constants (2 atoms, 5×5×5 k-mesh, 1 step): 8 s on 16 vCPUs (AMD EPYC)"}, {"method": "r²SCANh, from the polycrystal's moduli", "program": "our DFT code", "structure_from": "r²SCANh", "calculation": "small strains in a hybrid", "notes": ["Our DFT code strained the relaxed crystal in r²SCANh. Its stresses are corrected for a coarse k-mesh by runs of r²SCAN."], "values": {"Debye temperature": 435}, "minus_measured": {"Debye temperature": 6}, "vCPU_hours": 0.087, "longest_run": "Our DFT code, r²SCANh relaxation in a fixed cell for the elastic constants (2 atoms, 5×5×5 k-mesh, 1 step): 8 s on 16 vCPUs (AMD EPYC)"}]}, "without_a_value": [{"methods": ["Christoffel's equation for sound, on revTPSS in VASP"], "why": "Our set-up doesn't run it: It has no ground state to start from."}, {"methods": ["Christoffel's equation for sound, on OFR2 in VASP"], "why": "Our set-up doesn't run it: It has no ground state to start from."}]}